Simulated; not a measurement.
{"formula": "Zn2Te3O8", "space_group": "C2/c", "property": "cell", "units": {"volume": "Å³ per atom", "a": "Å", "b": "Å", "c": "Å", "β": "degrees"}, "notes": ["The measured volume is a single paper's, mostly at room temperature, and other papers' can differ from it by 1 or 2%.", "A calculated cell leaves out zero-point and thermal expansion, unless its method names them.", "The starting structure is a measured one from the Crystallography Open Database, with 26 atoms in the primitive cell.", "The measured cell has been carried to the calculated one's setting, which needn't be its paper's.", "A method without structure_from relaxed the crystal itself. Its time sums all of its runs on this crystal, with any search of magnetic orders. A method with structure_from starts from that ground state, whose runs its time leaves out, and so does one with relaxed_again_from, which then relaxes the crystal by its own method. Runs on elements and free atoms, which many crystals share, are mostly left out too. Machines differ, so like runs' times can differ severalfold. K-points are counted before symmetry."], "caution": "Some of these results are doubtful; see the notes after them.", "measured": [{"quantity": "volume", "value": 14.82, "conditions": "at an unlisted temperature", "source": "Naturwissenschaften 53, 273, 1966; COD 1528555"}, {"quantity": "a", "value": 12.71, "conditions": "at an unlisted temperature", "source": "Naturwissenschaften 53, 273, 1966; COD 1528555"}, {"quantity": "b", "value": 5.21, "conditions": "at an unlisted temperature", "source": "Naturwissenschaften 53, 273, 1966; COD 1528555"}, {"quantity": "c", "value": 11.82, "conditions": "at an unlisted temperature", "source": "Naturwissenschaften 53, 273, 1966; COD 1528555"}, {"quantity": "β", "value": 100, "conditions": "at an unlisted temperature", "source": "Naturwissenschaften 53, 273, 1966; COD 1528555"}], "calculated": {"the local density approximation": [{"method": "LDA", "program": "dft", "values": {"volume": 13.84, "a": 12.392, "b": 5.115, "c": 11.504, "β": 99.39}, "minus_measured": {"volume": -0.98, "a": -0.318, "b": -0.095, "c": -0.316, "β": -0.61}, "volume_above_measured_percent": -6.7, "vCPU_hours": 0.17, "longest_run": "LDA single point (26 atoms, 30 k-points, spin-polarised): 34 s on 4 vCPUs (Intel Xeon)"}], "GGAs": [{"method": "BLYP", "program": "dft", "caution": "Some of these results are doubtful; see the notes after them.", "values": {"volume": 18.14, "a": 14.537, "b": 5.178, "c": 12.783, "β": 101.3}, "minus_measured": {"volume": 3.32, "a": 1.827, "b": -0.032, "c": 0.963, "β": 1.3}, "volume_above_measured_percent": 22.4, "vCPU_hours": 0.38, "longest_run": "BLYP single point (26 atoms, 24 k-points, spin-polarised): 36 s on 4 vCPUs (Intel Xeon)"}, {"method": "PBE", "program": "dft", "values": {"volume": 15.67, "a": 12.918, "b": 5.29, "c": 12.112, "β": 100.03}, "minus_measured": {"volume": 0.85, "a": 0.208, "b": 0.08, "c": 0.292, "β": 0.03}, "volume_above_measured_percent": 5.7, "vCPU_hours": 0.24, "longest_run": "PBE single point with band energies (26 atoms, 24 k-points, bands at 63 k-points): 15 s on 16 vCPUs (AMD EPYC)"}, {"method": "PBEsol", "program": "dft", "values": {"volume": 14.55, "a": 12.59, "b": 5.206, "c": 11.708, "β": 99.6}, "minus_measured": {"volume": -0.27, "a": -0.12, "b": -0.004, "c": -0.112, "β": -0.4}, "volume_above_measured_percent": -1.8, "vCPU_hours": 0.31, "longest_run": "PBEsol single point with band energies (26 atoms, 24 k-points, bands at 30 k-points): 37 s on 4 vCPUs (Intel Xeon)"}, {"method": "revPBE", "program": "dft", "caution": "Some of these results are doubtful; see the notes after them.", "values": {"volume": 18.22, "a": 14.469, "b": 5.208, "c": 12.804, "β": 100.85}, "minus_measured": {"volume": 3.4, "a": 1.759, "b": -0.002, "c": 0.984, "β": 0.85}, "volume_above_measured_percent": 22.9, "vCPU_hours": 0.59, "longest_run": "revPBE relaxation (26 atoms, 24 k-points, 12 steps): 39 s on 16 vCPUs (Intel Xeon)"}, {"method": "RPBE", "program": "dft", "caution": "Some of these results are doubtful; see the notes after them.", "values": {"volume": 19.43}, "minus_measured": {"volume": 4.61}, "volume_above_measured_percent": 31.1, "vCPU_hours": 0.34, "longest_run": "RPBE single point (26 atoms, 24 k-points, spin-polarised): 36 s on 4 vCPUs (Intel Xeon)"}], "GGAs with dispersion forces": [{"method": "PBE+D3", "program": "dft", "values": {"volume": 14.81, "a": 12.641, "b": 5.227, "c": 11.825, "β": 99.68}, "minus_measured": {"volume": -0.01, "a": -0.069, "b": 0.017, "c": 0.005, "β": -0.32}, "volume_above_measured_percent": -0.1, "vCPU_hours": 0.23, "longest_run": "PBE+D3 single point (26 atoms, 24 k-points, spin-polarised): 29 s on 4 vCPUs (Intel Xeon)"}, {"method": "revPBE+D3", "program": "dft", "values": {"volume": 14.73, "a": 12.604, "b": 5.221, "c": 11.804, "β": 99.65}, "minus_measured": {"volume": -0.09, "a": -0.106, "b": 0.011, "c": -0.016, "β": -0.35}, "volume_above_measured_percent": -0.7, "vCPU_hours": 0.21, "longest_run": "revPBE+D3 single point with band energies (26 atoms, 24 k-points, bands at 30 k-points): 36 s on 4 vCPUs (Intel Xeon)"}], "meta-GGAs": [{"method": "r²SCAN", "program": "dft", "values": {"volume": 14.79, "a": 12.696, "b": 5.192, "c": 11.833, "β": 99.71}, "minus_measured": {"volume": -0.03, "a": -0.014, "b": -0.018, "c": 0.013, "β": -0.29}, "volume_above_measured_percent": -0.3, "vCPU_hours": 0.47, "longest_run": "r²SCAN single point (26 atoms, 98 k-points): 49 s on 4 vCPUs (Intel Xeon Platinum 8375C)"}, {"method": "r²SCAN+D3", "program": "dft", "values": {"volume": 14.45, "a": 12.596, "b": 5.164, "c": 11.717, "β": 99.55}, "minus_measured": {"volume": -0.37, "a": -0.114, "b": -0.046, "c": -0.103, "β": -0.45}, "volume_above_measured_percent": -2.5, "vCPU_hours": 0.21, "longest_run": "r²SCAN+D3 single point (26 atoms, 24 k-points, spin-polarised): 44 s on 4 vCPUs (Intel Xeon)"}, {"method": "r²SCAN+D4", "program": "dft", "values": {"volume": 14.49, "a": 12.606, "b": 5.167, "c": 11.731, "β": 99.57}, "minus_measured": {"volume": -0.33, "a": -0.104, "b": -0.043, "c": -0.089, "β": -0.43}, "volume_above_measured_percent": -2.2, "vCPU_hours": 0.3, "longest_run": "r²SCAN+D4 single point (26 atoms, 24 k-points, spin-polarised): 43 s on 4 vCPUs (Intel Xeon)"}, {"method": "r²SCAN+rVV10", "program": "dft", "values": {"volume": 14.39, "a": 12.576, "b": 5.16, "c": 11.692, "β": 99.48}, "minus_measured": {"volume": -0.43, "a": -0.134, "b": -0.05, "c": -0.128, "β": -0.52}, "volume_above_measured_percent": -2.9, "vCPU_hours": 0.26, "longest_run": "r²SCAN+rVV10 relaxation (26 atoms, 24 k-points, 8 steps): 23 s on 16 vCPUs (Intel Xeon)"}], "hybrid functionals": [{"method": "B3LYP", "program": "dft", "caution": "Some of these results are doubtful; see the notes after them.", "values": {"volume": 16.72, "a": 14.06, "b": 5.134, "c": 12.284, "β": 101.33}, "minus_measured": {"volume": 1.9, "a": 1.35, "b": -0.076, "c": 0.464, "β": 1.33}, "volume_above_measured_percent": 12.8, "vCPU_hours": 0.76, "longest_run": "r²SCAN single point (26 atoms, 98 k-points): 49 s on 4 vCPUs (Intel Xeon Platinum 8375C)"}, {"method": "HSE06", "program": "dft", "values": {"volume": 15.16, "a": 12.837, "b": 5.214, "c": 11.957, "β": 99.9}, "minus_measured": {"volume": 0.34, "a": 0.127, "b": 0.004, "c": 0.137, "β": -0.1}, "volume_above_measured_percent": 2.3, "vCPU_hours": 0.64, "longest_run": "r²SCAN single point with band energies (26 atoms, 24 k-points, bands at 64 k-points): 94 s on 4 vCPUs (Intel Xeon Platinum 8175M)"}, {"method": "HSE06+D3", "program": "dft", "values": {"volume": 14.26, "a": 12.55, "b": 5.139, "c": 11.658, "β": 99.43}, "minus_measured": {"volume": -0.56, "a": -0.16, "b": -0.071, "c": -0.162, "β": -0.57}, "volume_above_measured_percent": -3.8, "vCPU_hours": 0.88, "longest_run": "HSE06+D3 relaxation (26 atoms, 9 k-points, 6 steps): 77 s on 16 vCPUs (Intel Xeon)"}, {"method": "HSEsol", "program": "dft", "values": {"volume": 14.36, "a": 12.579, "b": 5.156, "c": 11.675, "β": 99.6}, "minus_measured": {"volume": -0.46, "a": -0.131, "b": -0.054, "c": -0.145, "β": -0.4}, "volume_above_measured_percent": -3.1, "vCPU_hours": 1.4, "longest_run": "HSEsol relaxation (26 atoms, 9 k-points, 7 steps): 2.8 min on 16 vCPUs (AMD EPYC)"}, {"method": "PBE0", "program": "dft", "values": {"volume": 15.12, "a": 12.84, "b": 5.208, "c": 11.939, "β": 99.9}, "minus_measured": {"volume": 0.3, "a": 0.13, "b": -0.002, "c": 0.119, "β": -0.1}, "volume_above_measured_percent": 2.0, "vCPU_hours": 0.67, "longest_run": "PBE0 relaxation (26 atoms, 9 k-points, 8 steps): 50 s on 16 vCPUs (AMD EPYC)"}, {"method": "r²SCAN0", "program": "dft", "values": {"volume": 14.59, "a": 12.645, "b": 5.161, "c": 11.793, "β": 99.61}, "minus_measured": {"volume": -0.23, "a": -0.065, "b": -0.049, "c": -0.027, "β": -0.39}, "volume_above_measured_percent": -1.6, "vCPU_hours": 1.5, "longest_run": "r²SCAN0 relaxation (26 atoms, 9 k-points, 7 steps): 2.6 min on 16 vCPUs (Intel Xeon)"}, {"method": "r²SCANh", "program": "dft", "values": {"volume": 14.7, "a": 12.667, "b": 5.18, "c": 11.813, "β": 99.59}, "minus_measured": {"volume": -0.12, "a": -0.043, "b": -0.03, "c": -0.007, "β": -0.41}, "volume_above_measured_percent": -0.8, "vCPU_hours": 0.73, "longest_run": "r²SCAN single point (26 atoms, 98 k-points): 49 s on 4 vCPUs (Intel Xeon Platinum 8375C)"}]}, "notes_on_the_results": {"notes_on_several_methods": [{"methods": ["BLYP", "revPBE", "RPBE", "B3LYP"], "note": "Its relaxation moved far from the starting structure, so its bonding may differ from the real crystal's."}]}}